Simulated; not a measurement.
{"formula": "AgAuTe4", "space_group": "P2/c", "property": "cell", "units": {"volume": "Å³ per atom", "a": "Å", "b": "Å", "c": "Å", "β": "degrees"}, "notes": ["The measured volume is a single paper's, mostly at room temperature, and other papers' can differ from it by 1 or 2%.", "A calculated cell leaves out zero-point and thermal expansion, unless its method names them.", "The starting structure is a measured one from the Crystallography Open Database, with 12 atoms in the primitive cell.", "The measured cell has been carried to the calculated one's setting, which needn't be its paper's.", "A method without structure_from relaxed the crystal itself. Its time sums all of its runs on this crystal, with any search of magnetic orders. A method with structure_from starts from that ground state, whose runs its time leaves out, and so does one with relaxed_again_from, which then relaxes the crystal by its own method. Runs on elements and free atoms, which many crystals share, are mostly left out too. Machines differ, so like runs' times can differ severalfold. K-points are counted before symmetry."], "measured": [{"quantity": "volume", "value": 27.77, "conditions": "at an unlisted temperature", "source": "TMPM. Tschermaks Mineralogische und Petrographische Mitteilungen 33, 203, 1984; COD 1509207"}, {"quantity": "a", "value": 8.864, "conditions": "at an unlisted temperature", "source": "TMPM. Tschermaks Mineralogische und Petrographische Mitteilungen 33, 203, 1984; COD 1509207"}, {"quantity": "b", "value": 4.478, "conditions": "at an unlisted temperature", "source": "TMPM. Tschermaks Mineralogische und Petrographische Mitteilungen 33, 203, 1984; COD 1509207"}, {"quantity": "c", "value": 10.178, "conditions": "at an unlisted temperature", "source": "TMPM. Tschermaks Mineralogische und Petrographische Mitteilungen 33, 203, 1984; COD 1509207"}, {"quantity": "β", "value": 124.44, "conditions": "at an unlisted temperature", "source": "TMPM. Tschermaks Mineralogische und Petrographische Mitteilungen 33, 203, 1984; COD 1509207"}], "calculated": {"the local density approximation": [{"method": "LDA", "program": "our DFT code", "values": {"volume": 25.89, "a": 8.732, "b": 4.291, "c": 10.061, "β": 124.52}, "minus_measured": {"volume": -1.88, "a": -0.132, "b": -0.187, "c": -0.117, "β": 0.08}, "volume_above_measured_percent": -6.8, "vCPU_hours": 0.52, "longest_run": "Our DFT code, LDA relaxation (12 atoms, 120 k-points, 9 steps): 45 s on 16 vCPUs (Intel Xeon)"}], "GGAs": [{"method": "AM05", "program": "VASP 6.6.1", "values": {"volume": 27.29, "a": 8.865, "b": 4.417, "c": 10.108, "β": 124.17}, "minus_measured": {"volume": -0.48, "a": 0.001, "b": -0.061, "c": -0.07, "β": -0.27}, "volume_above_measured_percent": -1.7}, {"method": "BLYP", "program": "our DFT code", "values": {"volume": 34.23, "a": 9.336, "b": 5.043, "c": 10.512, "β": 123.93}, "minus_measured": {"volume": 6.46, "a": 0.472, "b": 0.565, "c": 0.334, "β": -0.51}, "volume_above_measured_percent": 23.3, "vCPU_hours": 0.29, "longest_run": "Our DFT code, BLYP relaxation (12 atoms, 112 k-points, 10 steps): 18 s on 16 vCPUs (AMD EPYC)"}, {"method": "PBE", "program": "our DFT code", "values": {"volume": 29.45, "a": 9.061, "b": 4.575, "c": 10.279, "β": 123.97}, "minus_measured": {"volume": 1.68, "a": 0.197, "b": 0.097, "c": 0.101, "β": -0.47}, "volume_above_measured_percent": 6.1, "vCPU_hours": 0.23, "longest_run": "Our DFT code, PBE single point (12 atoms, 100 k-points, spin-polarised, light settings): 14 s on 4 vCPUs (AMD EPYC)"}, {"method": "PBEsol", "program": "our DFT code", "values": {"volume": 26.82, "a": 8.845, "b": 4.356, "c": 10.118, "β": 124.33}, "minus_measured": {"volume": -0.95, "a": -0.019, "b": -0.122, "c": -0.06, "β": -0.11}, "volume_above_measured_percent": -3.4, "vCPU_hours": 0.33, "longest_run": "Our DFT code, PBEsol single point with band energies (12 atoms, 144 k-points, bands at 216 k-points): 26 s on 16 vCPUs (Intel Xeon)"}, {"method": "revPBE", "program": "our DFT code", "values": {"volume": 31.17, "a": 9.156, "b": 4.751, "c": 10.333, "β": 123.69}, "minus_measured": {"volume": 3.4, "a": 0.292, "b": 0.273, "c": 0.155, "β": -0.75}, "volume_above_measured_percent": 12.3, "vCPU_hours": 0.27, "longest_run": "Our DFT code, revPBE relaxation (12 atoms, 112 k-points, 8 steps): 21 s on 16 vCPUs (Intel Xeon)"}, {"method": "RPBE", "program": "our DFT code", "values": {"volume": 32.07, "a": 9.192, "b": 4.858, "c": 10.348, "β": 123.61}, "minus_measured": {"volume": 4.3, "a": 0.328, "b": 0.38, "c": 0.17, "β": -0.83}, "volume_above_measured_percent": 15.5, "vCPU_hours": 0.57, "longest_run": "Our DFT code, RPBE single point (12 atoms, 250 k-points): 27 s on 16 vCPUs (Intel Xeon)"}, {"method": "PBEsol, at 300 K with vibrations, on the crystal relaxed again in that", "program": "Our DFT code; the learned potential PET-OMAD; the learned potential PET-MAD; the learned potential PET-OMat", "relaxed_again_from": "r²SCAN+rVV10", "calculation": "quasi-harmonic phonons", "notes": ["Learned potentials only chose its wavevectors and screened its stability."], "values": {"volume": 27.16}, "details": {"volume": "and 26.81 without them"}, "minus_measured": {"volume": -0.61}, "vCPU_hours": 53, "longest_run": "Our DFT code, PBEsol single point (48 atoms, 30 k-points, 525 eV cutoff): 2.9 min on 16 vCPUs (Intel Xeon)"}], "GGAs with dispersion forces": [{"method": "BEEF-vdW", "program": "VASP 6.6.1", "values": {"volume": 30.94, "a": 9.19, "b": 4.69, "c": 10.357, "β": 123.72}, "minus_measured": {"volume": 3.17, "a": 0.326, "b": 0.212, "c": 0.179, "β": -0.72}, "volume_above_measured_percent": 11.4}, {"method": "optB86b-vdW", "program": "VASP 6.6.1", "values": {"volume": 27.9, "a": 8.934, "b": 4.44, "c": 10.22, "β": 124.32}, "minus_measured": {"volume": 0.13, "a": 0.07, "b": -0.038, "c": 0.042, "β": -0.12}, "volume_above_measured_percent": 0.5}, {"method": "optB88-vdW", "program": "VASP 6.6.1", "values": {"volume": 28.96, "a": 9.04, "b": 4.51, "c": 10.313, "β": 124.25}, "minus_measured": {"volume": 1.19, "a": 0.176, "b": 0.032, "c": 0.135, "β": -0.19}, "volume_above_measured_percent": 4.3}, {"method": "PBE+D3", "program": "our DFT code", "values": {"volume": 26.98, "a": 8.877, "b": 4.359, "c": 10.134, "β": 124.33}, "minus_measured": {"volume": -0.79, "a": 0.013, "b": -0.119, "c": -0.044, "β": -0.11}, "volume_above_measured_percent": -2.8, "vCPU_hours": 0.36, "longest_run": "Our DFT code, PBE+D3 single point with band energies (12 atoms, 144 k-points, bands at 218 k-points): 38 s on 16 vCPUs (Intel Xeon)"}, {"method": "rev-vdW-DF2", "program": "VASP 6.6.1", "values": {"volume": 28.04, "a": 8.949, "b": 4.449, "c": 10.233, "β": 124.33}, "minus_measured": {"volume": 0.27, "a": 0.085, "b": -0.029, "c": 0.055, "β": -0.11}, "volume_above_measured_percent": 1.0}, {"method": "revPBE+D3", "program": "our DFT code", "values": {"volume": 25.96, "a": 8.769, "b": 4.285, "c": 10.052, "β": 124.43}, "minus_measured": {"volume": -1.81, "a": -0.095, "b": -0.193, "c": -0.126, "β": -0.01}, "volume_above_measured_percent": -6.5, "vCPU_hours": 0.44, "longest_run": "Our DFT code, revPBE+D3 relaxation (12 atoms, 112 k-points, 9 steps): 48 s on 16 vCPUs (Intel Xeon)"}, {"method": "rVV10", "program": "VASP 6.6.1", "values": {"volume": 29.91, "a": 9.142, "b": 4.552, "c": 10.432, "β": 124.23}, "minus_measured": {"volume": 2.14, "a": 0.278, "b": 0.074, "c": 0.254, "β": -0.21}, "volume_above_measured_percent": 7.7}, {"method": "vdW-DF-cx", "program": "VASP 6.6.1", "values": {"volume": 27.07, "a": 8.863, "b": 4.37, "c": 10.169, "β": 124.43}, "minus_measured": {"volume": -0.7, "a": -0.001, "b": -0.108, "c": -0.009, "β": -0.01}, "volume_above_measured_percent": -2.5}, {"method": "vdW-DF2", "program": "VASP 6.6.1", "values": {"volume": 33.8, "a": 9.453, "b": 4.849, "c": 10.678, "β": 124.05}, "minus_measured": {"volume": 6.03, "a": 0.589, "b": 0.371, "c": 0.5, "β": -0.39}, "volume_above_measured_percent": 21.7}, {"method": "vdW-DF3-opt2", "program": "VASP 6.6.1", "values": {"volume": 27.79, "a": 8.928, "b": 4.429, "c": 10.22, "β": 124.37}, "minus_measured": {"volume": 0.02, "a": 0.064, "b": -0.049, "c": 0.042, "β": -0.07}, "volume_above_measured_percent": 0.1}], "meta-GGAs": [{"method": "LAK", "program": "VASP 6.6.1", "values": {"volume": 32.93, "a": 9.273, "b": 4.921, "c": 10.402, "β": 123.65}, "minus_measured": {"volume": 5.16, "a": 0.409, "b": 0.443, "c": 0.224, "β": -0.79}, "volume_above_measured_percent": 18.6}, {"method": "MS2", "program": "VASP 6.6.1", "values": {"volume": 27.25, "a": 8.856, "b": 4.417, "c": 10.107, "β": 124.2}, "minus_measured": {"volume": -0.52, "a": -0.008, "b": -0.061, "c": -0.071, "β": -0.24}, "volume_above_measured_percent": -1.9}, {"method": "OFR2", "program": "VASP 6.6.1", "values": {"volume": 27.78, "a": 8.89, "b": 4.461, "c": 10.159, "β": 124.16}, "minus_measured": {"volume": 0.01, "a": 0.026, "b": -0.017, "c": -0.019, "β": -0.28}, "volume_above_measured_percent": 0.1}, {"method": "revTPSS", "program": "VASP 6.6.1", "values": {"volume": 27.7, "a": 8.869, "b": 4.455, "c": 10.149, "β": 124.01}, "minus_measured": {"volume": -0.07, "a": 0.005, "b": -0.023, "c": -0.029, "β": -0.43}, "volume_above_measured_percent": -0.2}, {"method": "r²SCAN", "program": "our DFT code", "values": {"volume": 29.46, "a": 9.002, "b": 4.615, "c": 10.25, "β": 123.9}, "minus_measured": {"volume": 1.69, "a": 0.138, "b": 0.137, "c": 0.072, "β": -0.54}, "volume_above_measured_percent": 6.1, "vCPU_hours": 0.72, "longest_run": "Our DFT code, r²SCAN single point (12 atoms, 100 k-points, spin-polarised, light settings): 29 s on 16 vCPUs (Intel Xeon)"}, {"method": "r²SCAN", "program": "VASP 6.6.1", "values": {"volume": 29.42, "a": 9.005, "b": 4.605, "c": 10.259, "β": 123.94}, "minus_measured": {"volume": 1.65, "a": 0.141, "b": 0.127, "c": 0.081, "β": -0.5}, "volume_above_measured_percent": 5.9}, {"method": "r²SCAN+D3", "program": "our DFT code", "values": {"volume": 28.36, "a": 8.932, "b": 4.512, "c": 10.193, "β": 124.05}, "minus_measured": {"volume": 0.59, "a": 0.068, "b": 0.034, "c": 0.015, "β": -0.39}, "volume_above_measured_percent": 2.1, "vCPU_hours": 0.47, "longest_run": "Our DFT code, r²SCAN+D3 single point (12 atoms, 270 k-points): 25 s on 16 vCPUs (Intel Xeon)"}, {"method": "r²SCAN+D4", "program": "our DFT code", "values": {"volume": 28.68, "a": 8.947, "b": 4.545, "c": 10.21, "β": 123.99}, "minus_measured": {"volume": 0.91, "a": 0.083, "b": 0.067, "c": 0.032, "β": -0.45}, "volume_above_measured_percent": 3.3, "vCPU_hours": 0.78, "longest_run": "Our DFT code, r²SCAN+D4 single point with band energies (12 atoms, 144 k-points, bands at 213 k-points): 61 s on 16 vCPUs (Intel Xeon)"}, {"method": "r²SCAN+rVV10", "program": "our DFT code", "values": {"volume": 28.36, "a": 8.928, "b": 4.51, "c": 10.204, "β": 124.06}, "minus_measured": {"volume": 0.59, "a": 0.064, "b": 0.032, "c": 0.026, "β": -0.38}, "volume_above_measured_percent": 2.2, "vCPU_hours": 0.92, "longest_run": "Our DFT code, r²SCAN+rVV10 relaxation (12 atoms, 112 k-points, 7 steps): 37 s on 16 vCPUs (Intel Xeon)"}, {"method": "r²SCAN-L", "program": "VASP 6.6.1", "values": {"volume": 29.89, "a": 9.032, "b": 4.647, "c": 10.271, "β": 123.7}, "minus_measured": {"volume": 2.12, "a": 0.168, "b": 0.169, "c": 0.093, "β": -0.74}, "volume_above_measured_percent": 7.6}, {"method": "SCAN", "program": "VASP 6.6.1", "values": {"volume": 28.38, "a": 8.93, "b": 4.528, "c": 10.181, "β": 124.19}, "minus_measured": {"volume": 0.61, "a": 0.066, "b": 0.05, "c": 0.003, "β": -0.25}, "volume_above_measured_percent": 2.2}, {"method": "r²SCAN+rVV10, at 300 K with vibrations", "program": "Our DFT code; the learned potential PET-OMAD; the learned potential PET-MAD; the learned potential PET-OMat", "structure_from": "r²SCAN+rVV10", "calculation": "quasi-harmonic phonons", "notes": ["Learned potentials only chose its wavevectors and screened its stability."], "values": {"volume": 28.72}, "details": {"volume": "and 28.36 without them"}, "minus_measured": {"volume": 0.95}, "vCPU_hours": 84, "longest_run": "Our DFT code, r²SCAN+rVV10 single point (48 atoms, 24 k-points): 4.0 min on 16 vCPUs (Intel Xeon)"}], "hybrid functionals": [{"method": "B3LYP", "program": "our DFT code", "values": {"volume": 33.32, "a": 9.222, "b": 5.047, "c": 10.322, "β": 123.68}, "minus_measured": {"volume": 5.55, "a": 0.358, "b": 0.569, "c": 0.144, "β": -0.76}, "volume_above_measured_percent": 20.0, "vCPU_hours": 11, "longest_run": "Our DFT code, B3LYP single point (12 atoms, 48 k-points, spin-polarised): 13 min on 16 vCPUs (Intel Xeon)"}, {"method": "HSE06", "program": "our DFT code", "values": {"volume": 29.5, "a": 9.018, "b": 4.657, "c": 10.143, "β": 123.8}, "minus_measured": {"volume": 1.73, "a": 0.154, "b": 0.179, "c": -0.035, "β": -0.64}, "volume_above_measured_percent": 6.2, "vCPU_hours": 9.7, "longest_run": "Our DFT code, HSE06 single point (12 atoms, 48 k-points, spin-polarised): 8.8 min on 16 vCPUs (AMD EPYC)"}, {"method": "HSE06+D3", "program": "our DFT code", "values": {"volume": 26.62, "a": 8.821, "b": 4.381, "c": 9.992, "β": 124.18}, "minus_measured": {"volume": -1.15, "a": -0.043, "b": -0.097, "c": -0.186, "β": -0.26}, "volume_above_measured_percent": -4.1, "vCPU_hours": 4.8, "longest_run": "Our DFT code, HSE06+D3 single point (12 atoms, 48 k-points, spin-polarised): 4.2 min on 16 vCPUs (AMD EPYC)"}, {"method": "HSEsol", "program": "our DFT code", "values": {"volume": 27.8, "a": 8.887, "b": 4.503, "c": 10.055, "β": 124.02}, "minus_measured": {"volume": 0.03, "a": 0.023, "b": 0.025, "c": -0.123, "β": -0.42}, "volume_above_measured_percent": 0.1, "vCPU_hours": 11, "longest_run": "Our DFT code, HSEsol relaxation (12 atoms, 48 k-points, 6 steps): 12 min on 16 vCPUs (AMD EPYC)"}, {"method": "PBE0", "program": "our DFT code", "values": {"volume": 29.66, "a": 9.025, "b": 4.677, "c": 10.14, "β": 123.73}, "minus_measured": {"volume": 1.89, "a": 0.161, "b": 0.199, "c": -0.038, "β": -0.71}, "volume_above_measured_percent": 6.8, "vCPU_hours": 7.0, "longest_run": "Our DFT code, PBE0 single point (12 atoms, 48 k-points, spin-polarised): 8.5 min on 16 vCPUs (Intel Xeon)"}, {"method": "r²SCAN0", "program": "our DFT code", "values": {"volume": 29.68, "a": 9, "b": 4.696, "c": 10.133, "β": 123.74}, "minus_measured": {"volume": 1.91, "a": 0.136, "b": 0.218, "c": -0.045, "β": -0.7}, "volume_above_measured_percent": 6.9, "vCPU_hours": 11, "longest_run": "Our DFT code, r²SCAN0 single point (12 atoms, 48 k-points, spin-polarised): 21 min on 16 vCPUs (Intel Xeon)"}, {"method": "r²SCANh", "program": "our DFT code", "values": {"volume": 29.53, "a": 9.001, "b": 4.648, "c": 10.195, "β": 123.81}, "minus_measured": {"volume": 1.76, "a": 0.137, "b": 0.17, "c": 0.017, "β": -0.63}, "volume_above_measured_percent": 6.4, "vCPU_hours": 6.5, "longest_run": "Our DFT code, r²SCANh single point (12 atoms, 48 k-points, spin-polarised): 7.5 min on 16 vCPUs (Intel Xeon)"}]}, "without_a_value": [{"methods": ["AFQMC on the volume"], "why": "Our set-up doesn't run it: As it's set up here, AFQMC walks closed shells at one k-point, so it takes only an insulator without moments, and this crystal isn't one."}]}